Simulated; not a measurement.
{"formula": "Ta", "space_group": "Im-3m", "property": "thermal expansion", "units": {"linear thermal expansion": "10⁻⁶/K"}, "notes": ["The starting structure is a measured one from the Crystallography Open Database, with 1 atom in the primitive cell.", "A method without structure_from relaxed the crystal itself. Its time sums all of its runs on this crystal, with any search of magnetic orders. A method with structure_from starts from that ground state, whose runs its time leaves out, and so does one with relaxed_again_from, which then relaxes the crystal by its own method. Runs on elements and free atoms, which many crystals share, are mostly left out too. Machines differ, so like runs' times can differ severalfold. K-points are counted before symmetry."], "notes_on_several_methods": [{"methods": "all", "note": "This first-order formula was chosen here over the full quasi-harmonic one because it matched measured expansions better, and this crystal may have been among those compared."}], "measured": [{"quantity": "linear thermal expansion", "value": 6.5, "conditions": "at 300 K", "source": "quoted by Cohen and Gülseren, arXiv:cond-mat/0006213, 2000"}, {"quantity": "Grüneisen parameter", "value": 1.64, "conditions": "at 300 K", "source": "quoted by Cohen and Gülseren, arXiv:cond-mat/0006213, 2000"}], "calculated": {"learned potentials": [{"method": "PET-MAD, quasi-harmonic to first order, on a structure that the potential relaxed and DFT didn't, at 300 K", "program": "the learned potential PET-MAD", "relaxed_again_from": "r²SCAN", "calculation": "quasi-harmonic phonons in a learned potential", "values": {"linear thermal expansion": 6.44, "Grüneisen parameter": 1.19}, "minus_measured": {"linear thermal expansion": -0.06, "Grüneisen parameter": -0.45}, "vCPU_hours": 0.05, "longest_run": "The learned potential PET-MAD, relaxation, and quasi-harmonic phonons in supercells (1-atom unit cell): 31 s on 4 vCPUs (AMD EPYC)"}, {"method": "PET-OMAD, quasi-harmonic to first order, on a structure that the potential relaxed and DFT didn't, at 300 K", "program": "the learned potential PET-OMAD", "relaxed_again_from": "r²SCAN", "calculation": "quasi-harmonic phonons in a learned potential", "values": {"linear thermal expansion": 7.83, "Grüneisen parameter": 1.82}, "minus_measured": {"linear thermal expansion": 1.33, "Grüneisen parameter": 0.18}, "vCPU_hours": 0.036, "longest_run": "The learned potential PET-OMAD, relaxation, and quasi-harmonic phonons in supercells (1-atom unit cell): 22 s on 4 vCPUs (AMD EPYC)"}, {"method": "PET-OMat, quasi-harmonic to first order, on a structure that the potential relaxed and DFT didn't, at 300 K", "program": "the learned potential PET-OMat", "relaxed_again_from": "r²SCAN", "calculation": "quasi-harmonic phonons in a learned potential", "values": {"linear thermal expansion": 8.93, "Grüneisen parameter": 2.25}, "minus_measured": {"linear thermal expansion": 2.43, "Grüneisen parameter": 0.61}, "vCPU_hours": 0.039, "longest_run": "The learned potential PET-OMat, relaxation, and quasi-harmonic phonons in supercells (1-atom unit cell): 23 s on 4 vCPUs (AMD EPYC)"}], "GGAs": [{"method": "PBEsol, quasi-harmonic to first order, at 300 K, on the crystal relaxed again in that", "program": "The DFT code; the learned potential PET-OMAD; the learned potential PET-MAD; the learned potential PET-OMat", "relaxed_again_from": "r²SCAN", "calculation": "quasi-harmonic phonons", "notes": ["Learned potentials only chose its wavevectors and screened its stability."], "values": {"linear thermal expansion": 6.57, "Grüneisen parameter": 1.72}, "minus_measured": {"linear thermal expansion": 0.07, "Grüneisen parameter": 0.08}, "vCPU_hours": 0.22, "longest_run": "PBEsol single point (8 atoms, 196 k-points): 12 s on 4 vCPUs (AMD EPYC)"}], "meta-GGAs": [{"method": "r²SCAN, quasi-harmonic to first order, at 300 K", "program": "The DFT code; the learned potential PET-OMAD; the learned potential PET-MAD; the learned potential PET-OMat", "structure_from": "r²SCAN", "calculation": "quasi-harmonic phonons", "notes": ["Learned potentials only chose its wavevectors and screened its stability."], "values": {"linear thermal expansion": 6.48, "Grüneisen parameter": 1.69}, "minus_measured": {"linear thermal expansion": -0.02, "Grüneisen parameter": 0.05}, "vCPU_hours": 0.68, "longest_run": "r²SCAN single point (8 atoms, 200 k-points): 50 s on 4 vCPUs (AMD EPYC)"}]}}